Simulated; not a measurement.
{"formula": "YbFe2O4", "space_group": "R-3m", "property": "cell", "units": {"volume": "Å³ per atom", "a": "Å", "c": "Å"}, "notes": ["The measured volume is a single paper's, mostly at room temperature, and other papers' can differ from it by 1 or 2%.", "A calculated cell leaves out zero-point and thermal expansion, unless its method names them.", "The starting structure is a measured one from the Crystallography Open Database, with 7 atoms in the primitive cell.", "The ground states with a U are in r²SCAN+U (U = 2.5 eV on Fe) and PBE+U (U = 3.5 eV on Fe).", "Each ground state has the lowest of a few collinear magnetic orders, which needn't be the real crystal's.", "A method without structure_from relaxed the crystal itself. Its time sums all of its runs on this crystal, with any search of magnetic orders. A method with structure_from starts from that ground state, whose runs its time leaves out, and so does one with relaxed_again_from, which then relaxes the crystal by its own method. Runs on elements and free atoms, which many crystals share, are mostly left out too. Machines differ, so like runs' times can differ severalfold. K-points are counted before symmetry."], "notes_on_several_methods": [{"methods": ["LDA", "BLYP", "PBE", "PBEsol", "revPBE", "RPBE", "optB88-vdW", "PBE+D3", "revPBE+D3", "vdW-DF-cx", "vdW-DF2", "r²SCAN", "r²SCAN+D3", "r²SCAN+D4", "r²SCAN+rVV10"], "note": "The ground state's runs didn't search the filling of the open d or f shell, so a state of lower energy, perhaps with a gap, may have been missed."}], "measured": [{"quantity": "volume", "value": 12.33, "conditions": "at an unlisted temperature", "source": "Kato et al., Zeitschrift für Kristallographie, 1975; COD 9008251"}, {"quantity": "a", "value": 3.455, "conditions": "at an unlisted temperature", "source": "Kato et al., Zeitschrift für Kristallographie, 1975; COD 9008251"}, {"quantity": "c", "value": 25.054, "conditions": "at an unlisted temperature", "source": "Kato et al., Zeitschrift für Kristallographie, 1975; COD 9008251"}], "calculated": {"the local density approximation": [{"method": "LDA", "program": "our DFT code", "values": {"volume": 11.39, "a": 3.372, "c": 24.286}, "minus_measured": {"volume": -0.94, "a": -0.083, "c": -0.768}, "volume_above_measured_percent": -7.7, "magnetic_order": "ferrimagnetic, undecided", "vCPU_hours": 23, "longest_run": "Our DFT code, LDA single point (14 atoms, 630 k-points, spin-polarised): 17 min on 16 vCPUs (AMD EPYC)"}], "GGAs": [{"method": "BLYP", "program": "our DFT code", "values": {"volume": 12.87, "a": 3.478, "c": 25.808}, "minus_measured": {"volume": 0.54, "a": 0.023, "c": 0.754}, "volume_above_measured_percent": 4.4, "magnetic_order": "ferrimagnetic", "vCPU_hours": 53, "longest_run": "Our DFT code, BLYP single point with band energies (14 atoms, 588 k-points, bands at 341 k-points, spin-polarised): 99 min on 16 vCPUs (AMD EPYC)"}, {"method": "PBE", "program": "our DFT code", "values": {"volume": 12.47, "a": 3.446, "c": 25.468}, "minus_measured": {"volume": 0.14, "a": -0.009, "c": 0.414}, "volume_above_measured_percent": 1.1, "magnetic_order": "ferrimagnetic", "vCPU_hours": 19, "longest_run": "Our DFT code, PBE relaxation (14 atoms, 225 k-points, spin-polarised, 7 steps): 11 min on 16 vCPUs (AMD EPYC)"}, {"method": "PBEsol", "program": "our DFT code", "notes": ["PBEsol puts Yb's filled 4f levels too high, which narrows the gap of a compound of divalent Yb or closes it, and its volume can be 10% too small."], "values": {"volume": 11.91, "a": 3.404, "c": 24.932}, "minus_measured": {"volume": -0.42, "a": -0.051, "c": -0.122}, "volume_above_measured_percent": -3.4, "magnetic_order": "ferrimagnetic, undecided", "vCPU_hours": 21, "longest_run": "Our DFT code, PBEsol relaxation (14 atoms, 240 k-points, spin-polarised, 12 steps): 17 min on 16 vCPUs (AMD EPYC)"}, {"method": "revPBE", "program": "our DFT code", "values": {"volume": 12.78, "a": 3.476, "c": 25.657}, "minus_measured": {"volume": 0.45, "a": 0.021, "c": 0.603}, "volume_above_measured_percent": 3.7, "magnetic_order": "ferrimagnetic", "vCPU_hours": 15, "longest_run": "Our DFT code, revPBE relaxation (14 atoms, 225 k-points, spin-polarised, 7 steps): 9.7 min on 16 vCPUs (AMD EPYC)"}, {"method": "RPBE", "program": "our DFT code", "values": {"volume": 12.9, "a": 3.487, "c": 25.725}, "minus_measured": {"volume": 0.57, "a": 0.032, "c": 0.671}, "volume_above_measured_percent": 4.6, "magnetic_order": "ferrimagnetic", "vCPU_hours": 9.3, "longest_run": "Our DFT code, RPBE single point, with its SCF unconverged (14 atoms, 128 k-points, spin-polarised, light settings): 9.0 min on 4 vCPUs (Intel Xeon)"}], "GGAs with dispersion forces": [{"method": "optB88-vdW", "program": "VASP 6.6.1", "values": {"volume": 12.33, "a": 3.439, "c": 25.273}, "minus_measured": {"volume": 0.0, "a": -0.016, "c": 0.219}, "volume_above_measured_percent": 0.0, "magnetic_order": "antiferromagnetic"}, {"method": "PBE+D3", "program": "our DFT code", "caution": "Some of these results are doubtful; see the notes after them.", "values": {"volume": 12.25, "a": 3.422, "c": 25.365}, "minus_measured": {"volume": -0.08, "a": -0.033, "c": 0.311}, "volume_above_measured_percent": -0.7, "magnetic_order": "ferrimagnetic", "vCPU_hours": 21, "longest_run": "Our DFT code, PBE+D3 single point, with its SCF unconverged (14 atoms, 196 k-points, spin-polarised, light settings): 12 min on 4 vCPUs (Intel Xeon)", "notes_on_the_results": {"notes": ["D3's coefficients change steeply with this crystal's size, which may have given it a false cell, energy, modulus or magnetic order."]}}, {"method": "revPBE+D3", "program": "our DFT code", "caution": "Some of these results are doubtful; see the notes after them.", "values": {"volume": 12.34, "a": 3.428, "c": 25.462}, "minus_measured": {"volume": 0.01, "a": -0.027, "c": 0.408}, "volume_above_measured_percent": 0.1, "magnetic_order": "ferrimagnetic", "vCPU_hours": 36, "longest_run": "Our DFT code, revPBE+D3 relaxation (14 atoms, 588 k-points, spin-polarised, 9 steps): 36 min on 32 vCPUs (AMD EPYC)", "notes_on_the_results": {"notes": ["D3's coefficients change steeply with this crystal's size, which may have given it a false cell, energy, modulus or magnetic order."]}}, {"method": "vdW-DF-cx", "program": "VASP 6.6.1", "values": {"volume": 12.19, "a": 3.455, "c": 24.756}, "minus_measured": {"volume": -0.14, "a": 0.0, "c": -0.298}, "volume_above_measured_percent": -1.2, "magnetic_order": "antiferromagnetic"}, {"method": "vdW-DF2", "program": "VASP 6.6.1", "values": {"volume": 13.36, "a": 3.539, "c": 25.867}, "minus_measured": {"volume": 1.03, "a": 0.084, "c": 0.813}, "volume_above_measured_percent": 8.3, "magnetic_order": "antiferromagnetic"}], "meta-GGAs": [{"method": "r²SCAN", "program": "our DFT code", "values": {"volume": 12.18, "a": 3.439, "c": 24.972}, "minus_measured": {"volume": -0.15, "a": -0.016, "c": -0.082}, "volume_above_measured_percent": -1.2, "magnetic_order": "ferrimagnetic, undecided", "vCPU_hours": 59, "longest_run": "Our DFT code, r²SCAN relaxation (14 atoms, 240 k-points, spin-polarised, 8 steps): 22 min on 16 vCPUs (AMD EPYC)"}, {"method": "r²SCAN+D3", "program": "our DFT code", "values": {"volume": 12.09, "a": 3.432, "c": 24.897}, "minus_measured": {"volume": -0.24, "a": -0.023, "c": -0.157}, "volume_above_measured_percent": -2.0, "magnetic_order": "antiferromagnetic, undecided", "vCPU_hours": 44, "longest_run": "Our DFT code, r²SCAN+D3 relaxation (14 atoms, 240 k-points, spin-polarised, 7 steps): 26 min on 16 vCPUs (AMD EPYC)"}, {"method": "r²SCAN+D4", "program": "our DFT code", "values": {"volume": 12.09, "a": 3.43, "c": 24.915}, "minus_measured": {"volume": -0.24, "a": -0.025, "c": -0.139}, "volume_above_measured_percent": -2.0, "magnetic_order": "antiferromagnetic, undecided", "vCPU_hours": 36, "longest_run": "Our DFT code, r²SCAN+D4 relaxation (14 atoms, 588 k-points, spin-polarised, 2 steps): 14 min on 32 vCPUs (Intel Xeon)"}, {"method": "r²SCAN+rVV10", "program": "our DFT code", "values": {"volume": 12.06, "a": 3.428, "c": 24.893}, "minus_measured": {"volume": -0.27, "a": -0.027, "c": -0.161}, "volume_above_measured_percent": -2.2, "magnetic_order": "ferrimagnetic, undecided", "vCPU_hours": 107, "longest_run": "Our DFT code, r²SCAN+rVV10 relaxation (14 atoms, 540 k-points, spin-polarised, 6 steps): 41 min on 32 vCPUs (AMD EPYC)"}], "functionals with a Hubbard U": [{"method": "PBE+U", "program": "our DFT code", "values": {"volume": 12.79}, "minus_measured": {"volume": 0.46}, "volume_above_measured_percent": 3.7, "magnetic_order": "ferrimagnetic, undecided", "vCPU_hours": 122, "longest_run": "Our DFT code, PBE+U relaxation (14 atoms, 216 k-points, spin-polarised, 18 steps): 66 min on 16 vCPUs (AMD EPYC)", "notes_on_the_results": {"notes": ["Its relaxed structure has space group Cm, to within 0.1 Å."]}}, {"method": "r²SCAN+U", "program": "our DFT code", "values": {"volume": 12.44}, "minus_measured": {"volume": 0.11}, "volume_above_measured_percent": 0.9, "magnetic_order": "ferrimagnetic", "vCPU_hours": 110, "longest_run": "Our DFT code, r²SCAN+U relaxation (14 atoms, 216 k-points, spin-polarised, 10 steps): 54 min on 16 vCPUs (Intel Xeon)", "notes_on_the_results": {"notes": ["Its relaxed structure has space group C2/m."]}}], "hybrid functionals": [{"method": "B3LYP", "program": "our DFT code", "values": {"volume": 12.51, "a": 3.479, "c": 25.07}, "minus_measured": {"volume": 0.18, "a": 0.024, "c": 0.016}, "volume_above_measured_percent": 1.5, "magnetic_order": "ferrimagnetic, undecided", "vCPU_hours": 107, "longest_run": "Our DFT code, B3LYP relaxation (14 atoms, 100 k-points, spin-polarised, 7 steps): 64 min on 16 vCPUs (Intel Xeon)"}, {"method": "HSE06+D3", "program": "our DFT code", "caution": "Some of these results are doubtful; see the notes after them.", "values": {"volume": 12.08}, "minus_measured": {"volume": -0.25}, "volume_above_measured_percent": -2.1, "magnetic_order": "ferrimagnetic, undecided", "vCPU_hours": 439, "longest_run": "Our DFT code, HSE06+D3 relaxation (14 atoms, 98 k-points, spin-polarised, 10 steps): 3.6 h on 16 vCPUs (Intel Xeon)", "notes_on_the_results": {"notes": ["Its relaxed structure has space group P2/m.", "D3's coefficients change steeply with this crystal's size, which may have given it a false cell, energy, modulus or magnetic order."]}}]}, "without_a_value": [{"methods": ["HSE06 in our DFT code", "HSEsol in our DFT code", "PBE0 in our DFT code", "r²SCANh in our DFT code", "AM05 in VASP", "BEEF-vdW in VASP", "rev-vdW-DF2 in VASP", "optB86b-vdW in VASP", "vdW-DF3-opt2 in VASP", "rVV10 in VASP", "revTPSS in VASP"], "why": "It gave no result. The electrons did not reach self-consistency."}, {"methods": ["LAK in VASP", "r²SCAN in VASP", "MS2 in VASP"], "why": "It gave no result. It was stopped before it finished."}, {"methods": ["SCAN in VASP"], "why": "Our set-up doesn't run it."}, {"methods": ["OFR2 in VASP"], "why": "Our set-up doesn't run it."}]}